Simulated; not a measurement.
{"formula": "Tl6SI4", "space_group": "P4/mnc", "property": "cell", "units": {"volume": "Å³ per atom", "a": "Å", "c": "Å"}, "notes": ["The measured volume is a single paper's, mostly at room temperature, and other papers' can differ from it by 1 or 2%.", "A calculated cell leaves out zero-point and thermal expansion, unless its method names them.", "The starting structure is a measured one from the Crystallography Open Database, with 22 atoms in the primitive cell.", "A method without structure_from relaxed the crystal itself. Its time sums all of its runs on this crystal, with any search of magnetic orders. A method with structure_from starts from that ground state, whose runs its time leaves out, and so does one with relaxed_again_from, which then relaxes the crystal by its own method. Runs on elements and free atoms, which many crystals share, are mostly left out too. Machines differ, so like runs' times can differ severalfold. K-points are counted before symmetry."], "caution": "Some of these results are doubtful; see the notes after them.", "measured": [{"quantity": "volume", "value": 36.7, "conditions": "at an unlisted temperature", "source": "Nguyen et al., Chemistry of Materials, 2013; COD 4001792"}, {"quantity": "a", "value": 9.176, "conditions": "at an unlisted temperature", "source": "Nguyen et al., Chemistry of Materials, 2013; COD 4001792"}, {"quantity": "c", "value": 9.588, "conditions": "at an unlisted temperature", "source": "Nguyen et al., Chemistry of Materials, 2013; COD 4001792"}], "calculated": {"the local density approximation": [{"method": "LDA", "program": "our DFT code", "values": {"volume": 33.18, "a": 8.828, "c": 9.366}, "minus_measured": {"volume": -3.52, "a": -0.348, "c": -0.222}, "volume_above_measured_percent": -9.6, "vCPU_hours": 0.23, "longest_run": "Our DFT code, LDA single point (22 atoms, 3×3×3 k-mesh, spin-polarised): 19 s on 4 vCPUs (AMD EPYC)"}], "GGAs": [{"method": "AM05", "program": "VASP 6.6.1", "values": {"volume": 38.89, "a": 9.36, "c": 9.767}, "minus_measured": {"volume": 2.19, "a": 0.184, "c": 0.179}, "volume_above_measured_percent": 6.0}, {"method": "BLYP", "program": "our DFT code", "caution": "Some of these results are doubtful; see the notes after them.", "values": {"volume": 50.5}, "minus_measured": {"volume": 13.8}, "volume_above_measured_percent": 37.6, "vCPU_hours": 0.27, "longest_run": "Our DFT code, BLYP single point (22 atoms, 3×3×3 k-mesh, spin-polarised): 22 s on 4 vCPUs (AMD EPYC)"}, {"method": "PBE", "program": "VASP 6.6.1", "values": {"volume": 41.36, "a": 9.563, "c": 9.949}, "minus_measured": {"volume": 4.66, "a": 0.387, "c": 0.361}, "volume_above_measured_percent": 12.7}, {"method": "PBE", "program": "our DFT code", "values": {"volume": 41.36, "a": 9.56, "c": 9.957}, "minus_measured": {"volume": 4.66, "a": 0.384, "c": 0.369}, "volume_above_measured_percent": 12.7, "vCPU_hours": 0.22, "longest_run": "Our DFT code, PBE single point (22 atoms, 3×3×3 k-mesh, spin-polarised): 20 s on 4 vCPUs (AMD EPYC)"}, {"method": "PBEsol", "program": "our DFT code", "values": {"volume": 35.62, "a": 9.054, "c": 9.561}, "minus_measured": {"volume": -1.08, "a": -0.122, "c": -0.027}, "volume_above_measured_percent": -2.9, "vCPU_hours": 0.22, "longest_run": "Our DFT code, PBEsol single point with band energies (22 atoms, 3×3×3 k-mesh, bands at 52 k-points): 21 s on 16 vCPUs (Intel Xeon)"}, {"method": "PBEsol", "program": "VASP 6.6.1", "values": {"volume": 35.63, "a": 9.054, "c": 9.564}, "minus_measured": {"volume": -1.07, "a": -0.122, "c": -0.024}, "volume_above_measured_percent": -2.9}, {"method": "revPBE", "program": "our DFT code", "caution": "Some of these results are doubtful; see the notes after them.", "values": {"volume": 48.38, "a": 10.168, "c": 10.295}, "minus_measured": {"volume": 11.68, "a": 0.992, "c": 0.707}, "volume_above_measured_percent": 31.8, "vCPU_hours": 0.36, "longest_run": "Our DFT code, revPBE relaxation (22 atoms, 3×3×3 k-mesh, 9 steps): 40 s on 16 vCPUs (Intel Xeon)"}, {"method": "RPBE", "program": "our DFT code", "caution": "Some of these results are doubtful; see the notes after them.", "values": {"volume": 49.87, "a": 10.271, "c": 10.399}, "minus_measured": {"volume": 13.17, "a": 1.095, "c": 0.811}, "volume_above_measured_percent": 35.9, "vCPU_hours": 0.3, "longest_run": "Our DFT code, RPBE relaxation (22 atoms, 3×3×3 k-mesh, 10 steps): 30 s on 16 vCPUs (Intel Xeon)"}], "GGAs with dispersion forces": [{"method": "BEEF-vdW", "program": "VASP 6.6.1", "values": {"volume": 43.9, "a": 9.771, "c": 10.116}, "minus_measured": {"volume": 7.2, "a": 0.595, "c": 0.528}, "volume_above_measured_percent": 19.6}, {"method": "optB86b-vdW", "program": "VASP 6.6.1", "values": {"volume": 36.78, "a": 9.162, "c": 9.639}, "minus_measured": {"volume": 0.08, "a": -0.014, "c": 0.051}, "volume_above_measured_percent": 0.2}, {"method": "optB88-vdW", "program": "VASP 6.6.1", "values": {"volume": 37.85, "a": 9.261, "c": 9.711}, "minus_measured": {"volume": 1.15, "a": 0.085, "c": 0.123}, "volume_above_measured_percent": 3.2}, {"method": "PBE+D3", "program": "our DFT code", "values": {"volume": 36.87, "a": 9.166, "c": 9.654}, "minus_measured": {"volume": 0.17, "a": -0.01, "c": 0.066}, "volume_above_measured_percent": 0.5, "vCPU_hours": 0.23, "longest_run": "Our DFT code, PBE+D3 relaxation (22 atoms, 3×3×3 k-mesh, 7 steps): 21 s on 16 vCPUs (Intel Xeon)"}, {"method": "rev-vdW-DF2", "program": "VASP 6.6.1", "values": {"volume": 37.23, "a": 9.202, "c": 9.674}, "minus_measured": {"volume": 0.53, "a": 0.026, "c": 0.086}, "volume_above_measured_percent": 1.5}, {"method": "revPBE+D3", "program": "our DFT code", "values": {"volume": 37.02, "a": 9.185, "c": 9.654}, "minus_measured": {"volume": 0.32, "a": 0.009, "c": 0.066}, "volume_above_measured_percent": 0.9, "vCPU_hours": 0.25, "longest_run": "Our DFT code, revPBE+D3 single point with band energies (22 atoms, 3×3×3 k-mesh, bands at 52 k-points): 23 s on 16 vCPUs (Intel Xeon)"}, {"method": "rVV10", "program": "VASP 6.6.1", "values": {"volume": 37.79, "a": 9.254, "c": 9.708}, "minus_measured": {"volume": 1.09, "a": 0.078, "c": 0.12}, "volume_above_measured_percent": 3.0}, {"method": "vdW-DF-cx", "program": "VASP 6.6.1", "values": {"volume": 35.72, "a": 9.064, "c": 9.565}, "minus_measured": {"volume": -0.98, "a": -0.112, "c": -0.023}, "volume_above_measured_percent": -2.7}, {"method": "vdW-DF2", "program": "VASP 6.6.1", "values": {"volume": 43.48, "a": 9.719, "c": 10.126}, "minus_measured": {"volume": 6.78, "a": 0.543, "c": 0.538}, "volume_above_measured_percent": 18.5}, {"method": "vdW-DF3-opt2", "program": "VASP 6.6.1", "values": {"volume": 36.63, "a": 9.147, "c": 9.631}, "minus_measured": {"volume": -0.07, "a": -0.029, "c": 0.043}, "volume_above_measured_percent": -0.2}], "meta-GGAs": [{"method": "LAK", "program": "VASP 6.6.1", "values": {"volume": 41.96, "a": 9.595, "c": 10.027}, "minus_measured": {"volume": 5.26, "a": 0.419, "c": 0.439}, "volume_above_measured_percent": 14.3}, {"method": "MS2", "program": "VASP 6.6.1", "values": {"volume": 37.33, "a": 9.211, "c": 9.68}, "minus_measured": {"volume": 0.63, "a": 0.035, "c": 0.092}, "volume_above_measured_percent": 1.7}, {"method": "OFR2", "program": "VASP 6.6.1", "values": {"volume": 36.27, "a": 9.11, "c": 9.612}, "minus_measured": {"volume": -0.43, "a": -0.066, "c": 0.024}, "volume_above_measured_percent": -1.2}, {"method": "revTPSS", "program": "VASP 6.6.1", "values": {"volume": 37.74, "a": 9.232, "c": 9.741}, "minus_measured": {"volume": 1.04, "a": 0.056, "c": 0.153}, "volume_above_measured_percent": 2.8}, {"method": "r²SCAN", "program": "our DFT code", "values": {"volume": 38.8, "a": 9.33, "c": 9.807}, "minus_measured": {"volume": 2.1, "a": 0.154, "c": 0.219}, "volume_above_measured_percent": 5.7, "vCPU_hours": 0.4, "longest_run": "Our DFT code, r²SCAN single point with band energies (22 atoms, 3×3×3 k-mesh, bands at 52 k-points): 37 s on 16 vCPUs (Intel Xeon)"}, {"method": "r²SCAN", "program": "VASP 6.6.1", "values": {"volume": 38.8, "a": 9.336, "c": 9.794}, "minus_measured": {"volume": 2.1, "a": 0.16, "c": 0.206}, "volume_above_measured_percent": 5.7}, {"method": "r²SCAN", "program": "ABINIT 10.8.3", "values": {"volume": 38.8, "a": 9.335, "c": 9.795}, "minus_measured": {"volume": 2.1, "a": 0.159, "c": 0.207}, "volume_above_measured_percent": 5.7}, {"method": "r²SCAN+D3", "program": "our DFT code", "values": {"volume": 37.13, "a": 9.185, "c": 9.682}, "minus_measured": {"volume": 0.43, "a": 0.009, "c": 0.094}, "volume_above_measured_percent": 1.2, "vCPU_hours": 0.26, "longest_run": "Our DFT code, r²SCAN+D3 single point (22 atoms, 3×3×3 k-mesh, spin-polarised): 25 s on 4 vCPUs (AMD EPYC)"}, {"method": "r²SCAN+D4", "program": "our DFT code", "values": {"volume": 39.11, "a": 9.365, "c": 9.81}, "minus_measured": {"volume": 2.41, "a": 0.189, "c": 0.222}, "volume_above_measured_percent": 6.6, "vCPU_hours": 0.3, "longest_run": "Our DFT code, r²SCAN+D4 single point with band energies (22 atoms, 3×3×3 k-mesh, bands at 52 k-points): 26 s on 16 vCPUs (Intel Xeon)"}, {"method": "r²SCAN+rVV10", "program": "our DFT code", "values": {"volume": 36.45, "a": 9.123, "c": 9.635}, "minus_measured": {"volume": -0.25, "a": -0.053, "c": 0.047}, "volume_above_measured_percent": -0.7, "vCPU_hours": 0.41, "longest_run": "Our DFT code, r²SCAN+rVV10 relaxation (22 atoms, 3×3×3 k-mesh, 6 steps): 24 s on 16 vCPUs (Intel Xeon)"}, {"method": "r²SCAN-L", "program": "VASP 6.6.1", "values": {"volume": 39.35, "a": 9.38, "c": 9.84}, "minus_measured": {"volume": 2.65, "a": 0.204, "c": 0.252}, "volume_above_measured_percent": 7.2}, {"method": "SCAN", "program": "VASP 6.6.1", "values": {"volume": 37.98, "a": 9.273, "c": 9.716}, "minus_measured": {"volume": 1.28, "a": 0.097, "c": 0.128}, "volume_above_measured_percent": 3.5}], "hybrid functionals": [{"method": "B3LYP", "program": "our DFT code", "caution": "Some of these results are doubtful; see the notes after them.", "values": {"volume": 47.13, "a": 10.041, "c": 10.283}, "minus_measured": {"volume": 10.43, "a": 0.865, "c": 0.695}, "volume_above_measured_percent": 28.4, "vCPU_hours": 2.0, "longest_run": "Our DFT code, B3LYP relaxation (22 atoms, 8 k-points, 8 steps): 1.7 min on 32 vCPUs (Intel Xeon)"}, {"method": "HSE06", "program": "our DFT code", "values": {"volume": 40.64, "a": 9.479, "c": 9.95}, "minus_measured": {"volume": 3.94, "a": 0.303, "c": 0.362}, "volume_above_measured_percent": 10.7, "vCPU_hours": 1.2, "longest_run": "Our DFT code, HSE06 relaxation (22 atoms, 8 k-points, 5 steps): 51 s on 32 vCPUs (AMD EPYC)"}, {"method": "HSE06", "program": "VASP 6.6.1", "values": {"volume": 40.5, "a": 9.472, "c": 9.932}, "minus_measured": {"volume": 3.8, "a": 0.296, "c": 0.344}, "volume_above_measured_percent": 10.4}, {"method": "HSE06+D3", "program": "our DFT code", "values": {"volume": 35.11, "a": 9.007, "c": 9.52}, "minus_measured": {"volume": -1.59, "a": -0.169, "c": -0.068}, "volume_above_measured_percent": -4.3, "vCPU_hours": 1.6, "longest_run": "Our DFT code, HSE06+D3 relaxation (22 atoms, 8 k-points, 6 steps): 71 s on 32 vCPUs (AMD EPYC)"}, {"method": "HSEsol", "program": "our DFT code", "values": {"volume": 36.56, "a": 9.113, "c": 9.686}, "minus_measured": {"volume": -0.14, "a": -0.063, "c": 0.098}, "volume_above_measured_percent": -0.4, "vCPU_hours": 5.8, "longest_run": "Our DFT code, HSEsol relaxation (22 atoms, 8 k-points, 6 steps): 7.6 min on 32 vCPUs (AMD EPYC)"}, {"method": "PBE0", "program": "our DFT code", "values": {"volume": 40.44, "a": 9.46, "c": 9.942}, "minus_measured": {"volume": 3.74, "a": 0.284, "c": 0.354}, "volume_above_measured_percent": 10.2, "vCPU_hours": 1.4, "longest_run": "Our DFT code, PBE0 relaxation (22 atoms, 8 k-points, 5 steps): 71 s on 32 vCPUs (AMD EPYC)"}, {"method": "r²SCAN0", "program": "our DFT code", "values": {"volume": 39.03, "a": 9.331, "c": 9.861}, "minus_measured": {"volume": 2.33, "a": 0.155, "c": 0.273}, "volume_above_measured_percent": 6.4, "vCPU_hours": 1.0, "longest_run": "Our DFT code, r²SCAN0 relaxation (22 atoms, 8 k-points, 4 steps): 45 s on 32 vCPUs (AMD EPYC)"}, {"method": "r²SCANh", "program": "our DFT code", "values": {"volume": 38.99, "a": 9.328, "c": 9.859}, "minus_measured": {"volume": 2.29, "a": 0.152, "c": 0.271}, "volume_above_measured_percent": 6.3, "vCPU_hours": 1.0, "longest_run": "Our DFT code, r²SCANh relaxation (22 atoms, 8 k-points, 4 steps): 43 s on 32 vCPUs (AMD EPYC)"}]}, "notes_on_the_results": {"notes_on_several_methods": [{"methods": ["BLYP", "revPBE", "RPBE", "B3LYP"], "note": "Its relaxation moved far from the starting structure, so its bonding may differ from the real crystal's."}]}}